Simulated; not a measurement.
{"formula": "GdNi", "space_group": "Cmcm", "property": "formation and cohesive energy", "units": {"formation energy": "eV per atom", "cohesive energy": "eV per atom"}, "notes": ["A measured enthalpy of formation is usually for about 298 K, and from the elements in their standard states. It includes zero-point motion and the heat that the compound and its elements take up from 0 K, which a calculated formation energy leaves out.", "The measured volume is a single paper's, mostly at room temperature, and other papers' can differ from it by 1 or 2%.", "The starting structure is a measured one from the Crystallography Open Database, with 4 atoms in the primitive cell.", "Each ground state has the lowest of a few collinear magnetic orders, which needn't be the real crystal's.", "A method without structure_from relaxed the crystal itself. Its time sums all of its runs on this crystal, with any search of magnetic orders. A method with structure_from starts from that ground state, whose runs its time leaves out, and so does one with relaxed_again_from, which then relaxes the crystal by its own method. Runs on elements and free atoms, which many crystals share, are mostly left out too. Machines differ, so like runs' times can differ severalfold. K-points are counted before symmetry."], "notes_on_several_methods": [{"methods": ["B3LYP", "HSE06", "HSE06+D3", "HSEsol", "PBE0", "r²SCAN0", "r²SCANh"], "note": "Elemental Ni's magnetic order and energy are in doubt, since its d orbitals have several states. In our tests in HSE06, a ferromagnet of lower symmetry lay 0.05 eV per atom below the cubic one that was compared."}], "measured": [{"quantity": "enthalpy of formation", "value": -0.31, "conditions": "by direct synthesis calorimetry, taken here to be of the form with space group Cmcm", "source": "Guo and Kleppa, Journal of Alloys and Compounds, 1998"}, {"quantity": "cohesive energy", "value": 4.6, "conditions": "as an enthalpy, which we made from the first enthalpy of formation above and the elements' measured enthalpies of atomisation at 298 K", "source": "for the elements, Li, A Compendium of Geochemistry, 2000, Table I-2, mostly from the NBS tables of 1982; McBride et al., NASA Glenn Coefficients for Calculating Thermodynamic Properties of Individual Species, 2002", "remark": "Vibrations, and the free atoms' spin–orbit coupling, usually put such a value below the cohesive energy that is calculated without them, most of all with light or with heavy elements."}], "calculated": {"learned potentials": [{"method": "MACE-MPA-0 (a learned potential that was trained on PBE), at its own relaxed structure and not DFT's", "program": "UPET 0.3.1; MACE 0.3.16; ASE 3.30", "values": {"formation energy": -0.402}, "minus_measured": {"formation energy": -0.092}, "vCPU_hours": 0.36, "longest_run": "The learned potentials MACE-MPA-0, PET-OMat and PET-OMATPES, relaxation in each (24 atoms): 35 s on 4 vCPUs (Intel Xeon)", "time_is_shared_with": ["PET-OMATPES", "PET-OMat"]}, {"method": "PET-OMat (a learned potential that was trained on PBE), at its own relaxed structure and not DFT's", "program": "UPET 0.3.1; MACE 0.3.16; ASE 3.30", "values": {"formation energy": -0.416}, "minus_measured": {"formation energy": -0.106}, "vCPU_hours": 0.36, "longest_run": "The learned potentials MACE-MPA-0, PET-OMat and PET-OMATPES, relaxation in each (24 atoms): 35 s on 4 vCPUs (Intel Xeon)", "time_is_shared_with": ["PET-OMATPES", "MACE-MPA-0"]}, {"method": "PET-OMATPES (a learned potential that was trained on r²SCAN), at its own relaxed structure and not DFT's", "program": "UPET 0.3.1; MACE 0.3.16; ASE 3.30", "values": {"formation energy": -0.305}, "minus_measured": {"formation energy": 0.005}, "vCPU_hours": 0.36, "longest_run": "The learned potentials MACE-MPA-0, PET-OMat and PET-OMATPES, relaxation in each (24 atoms): 35 s on 4 vCPUs (Intel Xeon)", "time_is_shared_with": ["PET-OMat", "MACE-MPA-0"]}], "the local density approximation": [{"method": "LDA", "program": "our DFT code", "notes": ["Its PAW files were made for PBE, and in tests two programs' LDA formation energies typically differed by 0.01 eV per atom, and by 0.02 in oxides."], "values": {"formation energy": -0.411}, "minus_measured": {"formation energy": -0.101}, "volume_above_measured_percent": -9.7, "magnetic_order": "antiferromagnetic", "vCPU_hours": 1.3, "longest_run": "Our DFT code, LDA single point with band energies (8 atoms, 1,440 k-points, bands at 420 k-points, spin-polarised): 2.6 min on 16 vCPUs (AMD EPYC)", "notes_on_the_results": {"notes": ["Its formation energy is from hcp Gd (space group P6_3/mmc, antiferromagnetic in LDA, unlike the real metal) and ferromagnetic fcc Ni (space group Fm-3m)."]}}], "GGAs": [{"method": "AM05", "program": "VASP 6.6.1", "values": {"formation energy": -0.369}, "minus_measured": {"formation energy": -0.059}, "volume_above_measured_percent": -5.6, "magnetic_order": "antiferromagnetic, undecided", "notes_on_the_results": {"notes": ["Its formation energy is from hcp Gd (space group P6_3/mmc, antiferromagnetic in AM05, unlike the real metal) and ferromagnetic fcc Ni (space group Fm-3m)."]}}, {"method": "BLYP", "program": "our DFT code", "values": {"formation energy": -0.533}, "minus_measured": {"formation energy": -0.223}, "volume_above_measured_percent": 4.4, "magnetic_order": "antiferromagnetic", "vCPU_hours": 0.88, "longest_run": "Our DFT code, BLYP single point with band energies (8 atoms, 1,280 k-points, bands at 378 k-points, spin-polarised): 64 s on 16 vCPUs (Intel Xeon)", "notes_on_the_results": {"notes": ["Its formation energy is from hcp Gd (space group P6_3/mmc, antiferromagnetic in BLYP, unlike the real metal) and ferromagnetic fcc Ni (space group Fm-3m)."]}}, {"method": "PBE", "program": "VASP 6.6.1", "values": {"formation energy": -0.412}, "minus_measured": {"formation energy": -0.102}, "volume_above_measured_percent": 0.1, "magnetic_order": "antiferromagnetic, undecided", "notes_on_the_results": {"notes": ["Its formation energy is from hcp Gd (space group P6_3/mmc, antiferromagnetic in PBE, unlike the real metal) and ferromagnetic fcc Ni (space group Fm-3m)."]}}, {"method": "PBE", "program": "our DFT code", "values": {"formation energy": -0.41}, "minus_measured": {"formation energy": -0.1}, "volume_above_measured_percent": -0.2, "magnetic_order": "antiferromagnetic, undecided", "vCPU_hours": 1.1, "longest_run": "Our DFT code, PBE relaxation (8 atoms, 1,280 k-points, spin-polarised, 5 steps): 71 s on 16 vCPUs (Intel Xeon)", "notes_on_the_results": {"notes": ["Its formation energy is from hcp Gd (space group P6_3/mmc, antiferromagnetic in PBE, unlike the real metal) and ferromagnetic fcc Ni (space group Fm-3m)."]}}, {"method": "PBEsol", "program": "our DFT code", "values": {"formation energy": -0.391}, "minus_measured": {"formation energy": -0.081}, "volume_above_measured_percent": -5.8, "magnetic_order": "antiferromagnetic", "vCPU_hours": 1.3, "longest_run": "Our DFT code, PBEsol relaxation (4 atoms, 3,000 k-points, spin-polarised, 6 steps): 1.7 min on 16 vCPUs (AMD EPYC)", "notes_on_the_results": {"notes": ["Its formation energy is from hcp Gd (space group P6_3/mmc, antiferromagnetic in PBEsol, unlike the real metal) and ferromagnetic fcc Ni (space group Fm-3m)."]}}, {"method": "PBEsol", "program": "VASP 6.6.1", "values": {"formation energy": -0.394}, "minus_measured": {"formation energy": -0.084}, "volume_above_measured_percent": -5.9, "magnetic_order": "antiferromagnetic, undecided", "notes_on_the_results": {"notes": ["Its formation energy is from hcp Gd (space group P6_3/mmc, antiferromagnetic in PBEsol, unlike the real metal) and ferromagnetic fcc Ni (space group Fm-3m)."]}}, {"method": "revPBE", "program": "our DFT code", "values": {"formation energy": -0.405}, "minus_measured": {"formation energy": -0.095}, "volume_above_measured_percent": 2.9, "magnetic_order": "antiferromagnetic, undecided", "vCPU_hours": 1.0, "longest_run": "Our DFT code, revPBE single point (8 atoms, 1,280 k-points, spin-polarised): 73 s on 16 vCPUs (Intel Xeon)"}, {"method": "RPBE", "program": "our DFT code", "values": {"formation energy": -0.402}, "minus_measured": {"formation energy": -0.092}, "volume_above_measured_percent": 4.0, "magnetic_order": "antiferromagnetic, undecided", "vCPU_hours": 1.1, "longest_run": "Our DFT code, RPBE relaxation (4 atoms, 2,808 k-points, spin-polarised, 6 steps): 65 s on 16 vCPUs (Intel Xeon)"}], "GGAs with dispersion forces": [{"method": "BEEF-vdW", "program": "VASP 6.6.1", "values": {"formation energy": -0.429}, "minus_measured": {"formation energy": -0.119}, "volume_above_measured_percent": 2.5, "magnetic_order": "antiferromagnetic, undecided", "notes_on_the_results": {"notes": ["Its formation energy is from hcp Gd (space group P6_3/mmc, antiferromagnetic in BEEF-vdW, unlike the real metal) and ferromagnetic fcc Ni (space group Fm-3m)."]}}, {"method": "optB86b-vdW", "program": "VASP 6.6.1", "values": {"formation energy": -0.434}, "minus_measured": {"formation energy": -0.124}, "volume_above_measured_percent": -3.4, "magnetic_order": "antiferromagnetic, undecided", "notes_on_the_results": {"notes": ["Its formation energy is from hcp Gd (space group P6_3/mmc, antiferromagnetic in optB86b-vdW, unlike the real metal) and ferromagnetic fcc Ni (space group Fm-3m)."]}}, {"method": "optB88-vdW", "program": "VASP 6.6.1", "values": {"formation energy": -0.481}, "minus_measured": {"formation energy": -0.171}, "volume_above_measured_percent": -2.0, "magnetic_order": "antiferromagnetic, undecided", "notes_on_the_results": {"notes": ["Its formation energy is from hcp Gd (space group P6_3/mmc, antiferromagnetic in optB88-vdW, unlike the real metal) and ferromagnetic fcc Ni (space group Fm-3m)."]}}, {"method": "PBE+D3", "program": "our DFT code", "values": {"formation energy": -0.405}, "minus_measured": {"formation energy": -0.095}, "volume_above_measured_percent": -5.2, "magnetic_order": "antiferromagnetic", "vCPU_hours": 1.0, "longest_run": "Our DFT code, PBE+D3 single point (8 atoms, 200 k-points, spin-polarised, light settings): 46 s on 4 vCPUs (Intel Xeon)", "notes_on_the_results": {"notes": ["Its formation energy is from hcp Gd (space group P6_3/mmc, antiferromagnetic in PBE+D3, unlike the real metal) and ferromagnetic fcc Ni (space group Fm-3m)."]}}, {"method": "rev-vdW-DF2", "program": "VASP 6.6.1", "values": {"formation energy": -0.445}, "minus_measured": {"formation energy": -0.135}, "volume_above_measured_percent": -2.9, "magnetic_order": "antiferromagnetic, undecided", "notes_on_the_results": {"notes": ["Its formation energy is from hcp Gd (space group P6_3/mmc, antiferromagnetic in rev-vdW-DF2, unlike the real metal) and ferromagnetic fcc Ni (space group Fm-3m)."]}}, {"method": "revPBE+D3", "program": "our DFT code", "values": {"formation energy": -0.388}, "minus_measured": {"formation energy": -0.078}, "volume_above_measured_percent": -6.8, "magnetic_order": "antiferromagnetic", "vCPU_hours": 1.5, "longest_run": "Our DFT code, revPBE+D3 relaxation (8 atoms, 1,440 k-points, spin-polarised, 4 steps): 94 s on 16 vCPUs (AMD EPYC)", "notes_on_the_results": {"notes": ["Its formation energy is from hcp Gd (space group P6_3/mmc, antiferromagnetic in revPBE+D3, unlike the real metal) and ferromagnetic fcc Ni (space group Fm-3m)."]}}, {"method": "rVV10", "program": "VASP 6.6.1", "values": {"formation energy": -0.437}, "minus_measured": {"formation energy": -0.127}, "volume_above_measured_percent": 0.6, "magnetic_order": "antiferromagnetic, undecided", "notes_on_the_results": {"notes": ["Its formation energy is from hcp Gd (space group P6_3/mmc, antiferromagnetic in rVV10, unlike the real metal) and ferromagnetic fcc Ni (space group Fm-3m)."]}}, {"method": "vdW-DF-cx", "program": "VASP 6.6.1", "values": {"formation energy": -0.416}, "minus_measured": {"formation energy": -0.106}, "volume_above_measured_percent": -5.0, "magnetic_order": "antiferromagnetic, undecided", "notes_on_the_results": {"notes": ["Its formation energy is from hcp Gd (space group P6_3/mmc, antiferromagnetic in vdW-DF-cx, unlike the real metal) and ferromagnetic fcc Ni (space group Fm-3m)."]}}, {"method": "vdW-DF2", "program": "VASP 6.6.1", "values": {"formation energy": -0.552}, "minus_measured": {"formation energy": -0.242}, "volume_above_measured_percent": 7.6, "magnetic_order": "antiferromagnetic, undecided", "notes_on_the_results": {"notes": ["Its formation energy is from hcp Gd (space group P6_3/mmc, antiferromagnetic in vdW-DF2, unlike the real metal) and ferromagnetic fcc Ni (space group Fm-3m)."]}}, {"method": "vdW-DF3-opt2", "program": "VASP 6.6.1", "values": {"formation energy": -0.445}, "minus_measured": {"formation energy": -0.135}, "volume_above_measured_percent": -3.5, "magnetic_order": "antiferromagnetic, undecided", "notes_on_the_results": {"notes": ["Its formation energy is from hcp Gd (space group P6_3/mmc, antiferromagnetic in vdW-DF3-opt2, unlike the real metal) and ferromagnetic fcc Ni (space group Fm-3m)."]}}, {"method": "BEEF-vdW, with its ensemble's spread", "program": "VASP 6.6.1", "relaxed_again_from": "r²SCAN", "magnetic_order_of_its_ground_state": "ferromagnetic", "uncertainty_of_the_calculation": {"formation energy": 0.11}, "values": {"formation energy": -0.428}, "minus_measured": {"formation energy": -0.118}}], "meta-GGAs": [{"method": "LAK", "program": "VASP 6.6.1", "values": {"formation energy": -0.2}, "minus_measured": {"formation energy": 0.11}, "volume_above_measured_percent": 5.5, "magnetic_order": "ferrimagnetic"}, {"method": "r²SCAN", "program": "our DFT code", "values": {"formation energy": -0.315, "cohesive energy": 4.65}, "minus_measured": {"formation energy": -0.005, "cohesive energy": 0.05}, "volume_above_measured_percent": -1.5, "magnetic_order": "ferromagnetic", "vCPU_hours": 0.84, "longest_run": "Our DFT code, r²SCAN relaxation (4 atoms, 2,560 k-points, spin-polarised, 6 steps): 92 s on 4 vCPUs (Intel Xeon 6975P-C)"}, {"method": "r²SCAN", "program": "VASP 6.6.1", "values": {"formation energy": -0.313, "cohesive energy": 4.64}, "minus_measured": {"formation energy": -0.003, "cohesive energy": 0.04}, "volume_above_measured_percent": -1.4, "magnetic_order": "ferromagnetic"}, {"method": "r²SCAN", "program": "ABINIT 10.8.3", "values": {"formation energy": -0.312}, "minus_measured": {"formation energy": -0.002}, "volume_above_measured_percent": -0.8, "magnetic_order": "ferromagnetic"}, {"method": "r²SCAN+D3", "program": "our DFT code", "values": {"formation energy": -0.316}, "minus_measured": {"formation energy": -0.006}, "volume_above_measured_percent": -3.8, "magnetic_order": "ferromagnetic", "vCPU_hours": 1.2, "longest_run": "Our DFT code, r²SCAN+D3 single point (8 atoms, 1,440 k-points, spin-polarised): 77 s on 16 vCPUs (Intel Xeon)"}, {"method": "r²SCAN+D4", "program": "our DFT code", "values": {"formation energy": -0.305}, "minus_measured": {"formation energy": 0.005}, "volume_above_measured_percent": -2.6, "magnetic_order": "ferromagnetic", "vCPU_hours": 1.8, "longest_run": "Our DFT code, r²SCAN+D4 relaxation (8 atoms, 1,280 k-points, spin-polarised, 6 steps): 2.9 min on 16 vCPUs (Intel Xeon)"}, {"method": "r²SCAN+rVV10", "program": "our DFT code", "values": {"formation energy": -0.311, "cohesive energy": 4.91}, "minus_measured": {"formation energy": -0.001, "cohesive energy": 0.31}, "volume_above_measured_percent": -3.2, "magnetic_order": "ferromagnetic", "vCPU_hours": 1.8, "longest_run": "Our DFT code, r²SCAN+rVV10 relaxation (8 atoms, 1,280 k-points, spin-polarised, 6 steps): 1.9 min on 16 vCPUs (Intel Xeon)"}], "hybrid functionals": [{"method": "B3LYP", "program": "our DFT code", "values": {"formation energy": -0.495}, "minus_measured": {"formation energy": -0.185}, "volume_above_measured_percent": 2.4, "magnetic_order": "ferromagnetic, undecided", "vCPU_hours": 26, "longest_run": "Our DFT code, B3LYP relaxation (8 atoms, 144 k-points, spin-polarised, 7 steps): 40 min on 16 vCPUs (AMD EPYC)"}, {"method": "HSE06", "program": "our DFT code", "values": {"formation energy": -0.322}, "minus_measured": {"formation energy": -0.012}, "volume_above_measured_percent": -0.3, "magnetic_order": "ferromagnetic, undecided", "vCPU_hours": 19, "longest_run": "Our DFT code, HSE06 relaxation (8 atoms, 144 k-points, spin-polarised, 6 steps): 28 min on 16 vCPUs (AMD EPYC)", "notes_on_the_results": {"notes": ["Its formation energy is from ferromagnetic hcp Gd (space group P6_3/mmc) and fcc Ni (space group Fm-3m, antiferromagnetic in the lowest state that our search found in HSE06, unlike the real metal)."]}}, {"method": "HSE06+D3", "program": "our DFT code", "values": {"formation energy": -0.367}, "minus_measured": {"formation energy": -0.057}, "volume_above_measured_percent": -7.4, "magnetic_order": "ferromagnetic, undecided", "vCPU_hours": 28, "longest_run": "Our DFT code, HSE06+D3 relaxation (8 atoms, 144 k-points, spin-polarised, 12 steps): 62 min on 16 vCPUs (Intel Xeon)"}, {"method": "HSEsol", "program": "our DFT code", "values": {"formation energy": -0.346}, "minus_measured": {"formation energy": -0.036}, "volume_above_measured_percent": -4.5, "magnetic_order": "ferromagnetic, undecided", "vCPU_hours": 30, "longest_run": "Our DFT code, HSEsol relaxation (8 atoms, 144 k-points, spin-polarised, 6 steps): 60 min on 16 vCPUs (Intel Xeon)"}, {"method": "PBE0", "program": "our DFT code", "values": {"formation energy": -0.315}, "minus_measured": {"formation energy": -0.005}, "volume_above_measured_percent": -0.3, "magnetic_order": "ferromagnetic, undecided", "vCPU_hours": 38, "longest_run": "Our DFT code, PBE0 relaxation (8 atoms, 144 k-points, spin-polarised, 9 steps): 70 min on 16 vCPUs (Intel Xeon)", "notes_on_the_results": {"notes": ["Its formation energy is from ferromagnetic hcp Gd (space group P6_3/mmc) and fcc Ni (space group Fm-3m, antiferromagnetic in the lowest state that our search found in PBE0, unlike the real metal)."]}}, {"method": "r²SCAN0", "program": "our DFT code", "values": {"formation energy": -0.175}, "minus_measured": {"formation energy": 0.135}, "volume_above_measured_percent": -0.8, "magnetic_order": "antiferromagnetic, undecided", "vCPU_hours": 58, "longest_run": "Our DFT code, r²SCAN0 relaxation (8 atoms, 144 k-points, spin-polarised, 7 steps): 1.8 h on 16 vCPUs (Intel Xeon)", "notes_on_the_results": {"notes": ["Its formation energy is from hcp Gd (space group P6_3/mmc, antiferromagnetic in the lowest state that our search found in r²SCAN0, unlike the real metal) and fcc Ni (space group Fm-3m, antiferromagnetic in the lowest state that our search found in r²SCAN0, unlike the real metal)."]}}, {"method": "r²SCANh", "program": "our DFT code", "values": {"formation energy": -0.289}, "minus_measured": {"formation energy": 0.021}, "volume_above_measured_percent": -1.4, "magnetic_order": "ferromagnetic, undecided", "vCPU_hours": 16, "longest_run": "Our DFT code, r²SCANh relaxation (8 atoms, 144 k-points, spin-polarised, 5 steps): 22 min on 16 vCPUs (AMD EPYC)"}], "the RPA": [{"method": "RPA", "program": "VASP 6.6.1", "structure_from": "r²SCAN", "magnetic_order_of_its_ground_state": "ferromagnetic", "uncertainty_of_the_calculation": {"formation energy": 0.07}, "notes": ["In our two tests on magnetic alloys the RPA was no surer than r²SCAN: both came within 0.02 eV per atom of CoPt's measured formation enthalpy, and bound FePt about 0.1 too strongly.", "The RPA's orbitals, r²SCAN's and not PBEsol's, were chosen here partly because they matched measured energies and volumes slightly better, in tests that may have included this crystal."], "values": {"formation energy": -0.37}, "minus_measured": {"formation energy": -0.06}}]}, "without_a_value": [{"methods": ["PBE+U in our DFT code"], "why": "Our set-up doesn't run it: PBE+U's Hubbard U and elements' energies were fitted to oxides, and don't hold in an alloy."}, {"methods": ["SCAN in VASP"], "why": "Our set-up doesn't run it."}, {"methods": ["revTPSS in VASP"], "why": "Our set-up doesn't run it."}, {"methods": ["MS2 in VASP"], "why": "Our set-up doesn't run it."}, {"methods": ["r²SCAN-L in VASP"], "why": "Our set-up doesn't run it."}, {"methods": ["OFR2 in VASP"], "why": "Our set-up doesn't run it."}, {"methods": ["AFQMC on cohesion, on r²SCAN in our DFT code"], "why": "Our set-up doesn't run it: This set-up of AFQMC has no energy for a free atom of Ni."}, {"methods": ["diffusion Monte Carlo on cohesion, on r²SCAN in our DFT code"], "why": "Our set-up doesn't run it: This tool has no energy for a free atom of Gd."}]}